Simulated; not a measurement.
{"formula": "MgTe", "space_group": "P6_3mc", "property": "cell", "units": {"volume": "Å³ per atom", "a": "Å", "c": "Å"}, "notes": ["The measured volume is a single paper's, mostly at room temperature, and other papers' can differ from it by 1 or 2%.", "A calculated cell leaves out zero-point and thermal expansion, unless its method names them.", "The starting structure is a measured one from the Crystallography Open Database, with 4 atoms in the primitive cell.", "A method without structure_from relaxed the crystal itself. Its time sums all of its runs on this crystal, with any search of magnetic orders. A method with structure_from starts from that ground state, whose runs its time leaves out, and so does one with relaxed_again_from, which then relaxes the crystal by its own method. Runs on elements and free atoms, which many crystals share, are mostly left out too. Machines differ, so like runs' times can differ severalfold. K-points are counted before symmetry."], "measured": [{"quantity": "volume", "value": 33.0, "conditions": "at an unlisted temperature", "source": "Klemm and Wahl, Zeitschrift für anorganische und allgemeine Chemie 266, 289, 1951; COD 1538744"}, {"quantity": "a", "value": 4.54, "conditions": "at an unlisted temperature", "source": "Klemm and Wahl, Zeitschrift für anorganische und allgemeine Chemie 266, 289, 1951; COD 1538744"}, {"quantity": "c", "value": 7.395, "conditions": "at an unlisted temperature", "source": "Klemm and Wahl, Zeitschrift für anorganische und allgemeine Chemie 266, 289, 1951; COD 1538744"}], "calculated": {"learned potentials": [{"method": "MACE-MPA-0 (a learned potential that was trained on PBE), at its own relaxed structure and not DFT's", "program": "UPET 0.3.1; MACE 0.3.16; ASE 3.30", "calculation": "a look by learned potentials", "values": {"volume": 34.49}, "minus_measured": {"volume": 1.49}, "vCPU_hours": 0.19, "longest_run": "The learned potentials MACE-MPA-0, PET-MAD, PET-OMat and PET-OMATPES, relaxation in each (2 atoms): 25 s on 4 vCPUs (AMD EPYC)", "time_is_shared_with": ["PET-MAD", "PET-OMATPES", "PET-OMat"]}, {"method": "PET-MAD (a learned potential that was trained on r²SCAN), at its own relaxed structure and not DFT's", "program": "UPET 0.3.1; MACE 0.3.16; ASE 3.30", "calculation": "a look by learned potentials", "values": {"volume": 33.82}, "minus_measured": {"volume": 0.82}, "vCPU_hours": 0.19, "longest_run": "The learned potentials MACE-MPA-0, PET-MAD, PET-OMat and PET-OMATPES, relaxation in each (2 atoms): 25 s on 4 vCPUs (AMD EPYC)", "time_is_shared_with": ["PET-OMATPES", "PET-OMat", "MACE-MPA-0"]}, {"method": "PET-OMat (a learned potential that was trained on PBE), at its own relaxed structure and not DFT's", "program": "UPET 0.3.1; MACE 0.3.16; ASE 3.30", "calculation": "a look by learned potentials", "values": {"volume": 34.51}, "minus_measured": {"volume": 1.51}, "vCPU_hours": 0.19, "longest_run": "The learned potentials MACE-MPA-0, PET-MAD, PET-OMat and PET-OMATPES, relaxation in each (2 atoms): 25 s on 4 vCPUs (AMD EPYC)", "time_is_shared_with": ["PET-MAD", "PET-OMATPES", "MACE-MPA-0"]}, {"method": "PET-OMATPES (a learned potential that was trained on r²SCAN), at its own relaxed structure and not DFT's", "program": "UPET 0.3.1; MACE 0.3.16; ASE 3.30", "calculation": "a look by learned potentials", "values": {"volume": 33.79}, "minus_measured": {"volume": 0.79}, "vCPU_hours": 0.19, "longest_run": "The learned potentials MACE-MPA-0, PET-MAD, PET-OMat and PET-OMATPES, relaxation in each (2 atoms): 25 s on 4 vCPUs (AMD EPYC)", "time_is_shared_with": ["PET-MAD", "PET-OMat", "MACE-MPA-0"]}], "the local density approximation": [{"method": "LDA", "program": "our DFT code", "values": {"volume": 32.32, "a": 4.512, "c": 7.332}, "minus_measured": {"volume": -0.68, "a": -0.028, "c": -0.063}, "volume_above_measured_percent": -2.1, "vCPU_hours": 0.013, "longest_run": "Our DFT code, LDA relaxation (4 atoms, 75 k-points, 4 steps): 3 s on 4 vCPUs (AMD EPYC)"}], "GGAs": [{"method": "AM05", "program": "VASP 6.6.1", "values": {"volume": 33.91, "a": 4.593, "c": 7.425}, "minus_measured": {"volume": 0.91, "a": 0.053, "c": 0.03}, "volume_above_measured_percent": 2.8}, {"method": "BLYP", "program": "our DFT code", "values": {"volume": 35.73, "a": 4.658, "c": 7.605}, "minus_measured": {"volume": 2.73, "a": 0.118, "c": 0.21}, "volume_above_measured_percent": 8.3, "vCPU_hours": 0.033, "longest_run": "Our DFT code, BLYP single point with band energies (4 atoms, 75 k-points, bands at 60 k-points): 9 s on 4 vCPUs (Intel Xeon)"}, {"method": "PBE", "program": "VASP 6.6.1", "values": {"volume": 34.59, "a": 4.62, "c": 7.484}, "minus_measured": {"volume": 1.59, "a": 0.08, "c": 0.089}, "volume_above_measured_percent": 4.8}, {"method": "PBE", "program": "our DFT code", "values": {"volume": 34.51, "a": 4.61, "c": 7.499}, "minus_measured": {"volume": 1.51, "a": 0.07, "c": 0.104}, "volume_above_measured_percent": 4.6, "vCPU_hours": 0.012, "longest_run": "Our DFT code, PBE relaxation (4 atoms, 75 k-points, 4 steps): 3 s on 4 vCPUs (AMD EPYC)"}, {"method": "PBEsol", "program": "our DFT code", "values": {"volume": 33.4, "a": 4.562, "c": 7.41}, "minus_measured": {"volume": 0.4, "a": 0.022, "c": 0.015}, "volume_above_measured_percent": 1.2, "vCPU_hours": 0.012, "longest_run": "Our DFT code, PBEsol relaxation (4 atoms, 75 k-points, 4 steps): 3 s on 4 vCPUs (AMD EPYC)"}, {"method": "PBEsol", "program": "VASP 6.6.1", "values": {"volume": 33.54, "a": 4.576, "c": 7.399}, "minus_measured": {"volume": 0.54, "a": 0.036, "c": 0.004}, "volume_above_measured_percent": 1.6}, {"method": "revPBE", "program": "our DFT code", "values": {"volume": 35.4, "a": 4.65, "c": 7.563}, "minus_measured": {"volume": 2.4, "a": 0.11, "c": 0.168}, "volume_above_measured_percent": 7.3, "vCPU_hours": 0.022, "longest_run": "Our DFT code, revPBE relaxation (4 atoms, 320 k-points, 4 steps): 6 s on 4 vCPUs (AMD EPYC)"}, {"method": "RPBE", "program": "our DFT code", "values": {"volume": 35.67, "a": 4.661, "c": 7.583}, "minus_measured": {"volume": 2.67, "a": 0.121, "c": 0.188}, "volume_above_measured_percent": 8.1, "vCPU_hours": 0.03, "longest_run": "Our DFT code, RPBE relaxation (4 atoms, 320 k-points, 4 steps): 7 s on 4 vCPUs (AMD EPYC)"}], "GGAs with dispersion forces": [{"method": "BEEF-vdW", "program": "VASP 6.6.1", "values": {"volume": 35.08, "a": 4.628, "c": 7.565}, "minus_measured": {"volume": 2.08, "a": 0.088, "c": 0.17}, "volume_above_measured_percent": 6.3}, {"method": "optB86b-vdW", "program": "VASP 6.6.1", "values": {"volume": 33.92, "a": 4.587, "c": 7.446}, "minus_measured": {"volume": 0.92, "a": 0.047, "c": 0.051}, "volume_above_measured_percent": 2.8}, {"method": "optB88-vdW", "program": "VASP 6.6.1", "values": {"volume": 34.12, "a": 4.594, "c": 7.467}, "minus_measured": {"volume": 1.12, "a": 0.054, "c": 0.072}, "volume_above_measured_percent": 3.4}, {"method": "PBE+D3", "program": "our DFT code", "values": {"volume": 32.98, "a": 4.542, "c": 7.385}, "minus_measured": {"volume": -0.02, "a": 0.002, "c": -0.01}, "volume_above_measured_percent": -0.1, "vCPU_hours": 0.023, "longest_run": "Our DFT code, PBE+D3 single point with band energies (4 atoms, 75 k-points, bands at 60 k-points): 9 s on 4 vCPUs (Intel Xeon)"}, {"method": "rev-vdW-DF2", "program": "VASP 6.6.1", "values": {"volume": 34.02, "a": 4.591, "c": 7.455}, "minus_measured": {"volume": 1.02, "a": 0.051, "c": 0.06}, "volume_above_measured_percent": 3.1}, {"method": "revPBE+D3", "program": "our DFT code", "values": {"volume": 32.43, "a": 4.516, "c": 7.344}, "minus_measured": {"volume": -0.57, "a": -0.024, "c": -0.051}, "volume_above_measured_percent": -1.7, "vCPU_hours": 0.014, "longest_run": "Our DFT code, revPBE+D3 relaxation (4 atoms, 75 k-points, 5 steps): 4 s on 4 vCPUs (AMD EPYC)"}, {"method": "rVV10", "program": "VASP 6.6.1", "values": {"volume": 34.59, "a": 4.615, "c": 7.501}, "minus_measured": {"volume": 1.59, "a": 0.075, "c": 0.106}, "volume_above_measured_percent": 4.8}, {"method": "vdW-DF-cx", "program": "VASP 6.6.1", "values": {"volume": 33.89, "a": 4.588, "c": 7.437}, "minus_measured": {"volume": 0.89, "a": 0.048, "c": 0.042}, "volume_above_measured_percent": 2.7}, {"method": "vdW-DF2", "program": "VASP 6.6.1", "values": {"volume": 35.93, "a": 4.66, "c": 7.64}, "minus_measured": {"volume": 2.93, "a": 0.12, "c": 0.245}, "volume_above_measured_percent": 8.9}, {"method": "vdW-DF3-opt2", "program": "VASP 6.6.1", "values": {"volume": 33.82, "a": 4.582, "c": 7.44}, "minus_measured": {"volume": 0.82, "a": 0.042, "c": 0.045}, "volume_above_measured_percent": 2.5}], "meta-GGAs": [{"method": "LAK", "program": "VASP 6.6.1", "values": {"volume": 34.71, "a": 4.616, "c": 7.523}, "minus_measured": {"volume": 1.71, "a": 0.076, "c": 0.128}, "volume_above_measured_percent": 5.2}, {"method": "MS2", "program": "VASP 6.6.1", "values": {"volume": 33.73, "a": 4.579, "c": 7.43}, "minus_measured": {"volume": 0.73, "a": 0.039, "c": 0.035}, "volume_above_measured_percent": 2.2}, {"method": "OFR2", "program": "VASP 6.6.1", "values": {"volume": 32.94, "a": 4.544, "c": 7.369}, "minus_measured": {"volume": -0.06, "a": 0.004, "c": -0.026}, "volume_above_measured_percent": -0.2}, {"method": "revTPSS", "program": "VASP 6.6.1", "values": {"volume": 34.12, "a": 4.602, "c": 7.44}, "minus_measured": {"volume": 1.12, "a": 0.062, "c": 0.045}, "volume_above_measured_percent": 3.4}, {"method": "r²SCAN", "program": "our DFT code", "values": {"volume": 33.82, "a": 4.578, "c": 7.453}, "minus_measured": {"volume": 0.82, "a": 0.038, "c": 0.058}, "volume_above_measured_percent": 2.5, "vCPU_hours": 0.023, "longest_run": "Our DFT code, r²SCAN single point (4 atoms, 75 k-points, spin-polarised): 5 s on 4 vCPUs (AMD EPYC)"}, {"method": "r²SCAN", "program": "VASP 6.6.1", "values": {"volume": 33.78, "a": 4.582, "c": 7.431}, "minus_measured": {"volume": 0.78, "a": 0.042, "c": 0.036}, "volume_above_measured_percent": 2.4}, {"method": "r²SCAN", "program": "ABINIT 10.8.3", "values": {"volume": 33.98, "a": 4.589, "c": 7.451}, "minus_measured": {"volume": 0.98, "a": 0.049, "c": 0.056}, "volume_above_measured_percent": 3.0}, {"method": "r²SCAN+D3", "program": "our DFT code", "values": {"volume": 33.22, "a": 4.55, "c": 7.411}, "minus_measured": {"volume": 0.22, "a": 0.01, "c": 0.016}, "volume_above_measured_percent": 0.7, "vCPU_hours": 0.029, "longest_run": "Our DFT code, r²SCAN+D3 single point with band energies (4 atoms, 75 k-points, bands at 3 k-points): 6 s on 4 vCPUs (Intel Xeon)"}, {"method": "r²SCAN+D4", "program": "our DFT code", "values": {"volume": 33.45, "a": 4.561, "c": 7.427}, "minus_measured": {"volume": 0.45, "a": 0.021, "c": 0.032}, "volume_above_measured_percent": 1.4, "vCPU_hours": 0.022, "longest_run": "Our DFT code, r²SCAN+D4 single point (4 atoms, 75 k-points, spin-polarised): 5 s on 4 vCPUs (AMD EPYC)"}, {"method": "r²SCAN+rVV10", "program": "our DFT code", "values": {"volume": 33.42, "a": 4.559, "c": 7.426}, "minus_measured": {"volume": 0.42, "a": 0.019, "c": 0.031}, "volume_above_measured_percent": 1.3, "vCPU_hours": 0.053, "longest_run": "Our DFT code, r²SCAN+rVV10 relaxation (4 atoms, 75 k-points, 4 steps): 12 s on 4 vCPUs (AMD EPYC)"}, {"method": "r²SCAN-L", "program": "VASP 6.6.1", "values": {"volume": 33.34, "a": 4.56, "c": 7.406}, "minus_measured": {"volume": 0.34, "a": 0.02, "c": 0.011}, "volume_above_measured_percent": 1.0}, {"method": "SCAN", "program": "VASP 6.6.1", "values": {"volume": 33.64, "a": 4.575, "c": 7.424}, "minus_measured": {"volume": 0.64, "a": 0.035, "c": 0.029}, "volume_above_measured_percent": 1.9}], "hybrid functionals": [{"method": "B3LYP", "program": "our DFT code", "values": {"volume": 34.81, "a": 4.624, "c": 7.521}, "minus_measured": {"volume": 1.81, "a": 0.084, "c": 0.126}, "volume_above_measured_percent": 5.5, "vCPU_hours": 0.56, "longest_run": "Our DFT code, B3LYP relaxation (4 atoms, 48 k-points, 4 steps): 98 s on 16 vCPUs (Intel Xeon)"}, {"method": "HSE06", "program": "our DFT code", "values": {"volume": 33.82, "a": 4.585, "c": 7.431}, "minus_measured": {"volume": 0.82, "a": 0.045, "c": 0.036}, "volume_above_measured_percent": 2.5, "vCPU_hours": 0.15, "longest_run": "Our DFT code, HSE06 relaxation (4 atoms, 48 k-points, 3 steps): 15 s on 16 vCPUs (AMD EPYC)"}, {"method": "HSE06", "program": "VASP 6.6.1", "values": {"volume": 33.71, "a": 4.576, "c": 7.436}, "minus_measured": {"volume": 0.71, "a": 0.036, "c": 0.041}, "volume_above_measured_percent": 2.2}, {"method": "HSE06+D3", "program": "our DFT code", "values": {"volume": 32.12, "a": 4.505, "c": 7.31}, "minus_measured": {"volume": -0.88, "a": -0.035, "c": -0.085}, "volume_above_measured_percent": -2.7, "vCPU_hours": 0.24, "longest_run": "Our DFT code, HSE06+D3 relaxation (4 atoms, 48 k-points, 4 steps): 31 s on 16 vCPUs (AMD EPYC)"}, {"method": "HSEsol", "program": "our DFT code", "values": {"volume": 33.12, "a": 4.555, "c": 7.372}, "minus_measured": {"volume": 0.12, "a": 0.015, "c": -0.023}, "volume_above_measured_percent": 0.4, "vCPU_hours": 0.21, "longest_run": "Our DFT code, HSEsol single point with band energies (4 atoms, 48 k-points, bands at 2 k-points): 21 s on 16 vCPUs (Intel Xeon)"}, {"method": "PBE0", "program": "our DFT code", "values": {"volume": 33.79, "a": 4.583, "c": 7.43}, "minus_measured": {"volume": 0.79, "a": 0.043, "c": 0.035}, "volume_above_measured_percent": 2.4, "vCPU_hours": 0.15, "longest_run": "Our DFT code, PBE0 relaxation (4 atoms, 48 k-points, 3 steps): 17 s on 16 vCPUs (AMD EPYC)"}, {"method": "r²SCAN0", "program": "our DFT code", "values": {"volume": 33.48, "a": 4.568, "c": 7.41}, "minus_measured": {"volume": 0.48, "a": 0.028, "c": 0.015}, "volume_above_measured_percent": 1.5, "vCPU_hours": 0.53, "longest_run": "Our DFT code, r²SCAN0 relaxation (4 atoms, 48 k-points, 4 steps): 1.8 min on 16 vCPUs (Intel Xeon)"}, {"method": "r²SCANh", "program": "our DFT code", "values": {"volume": 33.65, "a": 4.575, "c": 7.425}, "minus_measured": {"volume": 0.65, "a": 0.035, "c": 0.03}, "volume_above_measured_percent": 2.0, "vCPU_hours": 0.15, "longest_run": "Our DFT code, r²SCANh relaxation (4 atoms, 48 k-points, 3 steps): 19 s on 16 vCPUs (AMD EPYC)"}]}}